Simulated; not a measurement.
{"formula": "AuIn2", "space_group": "Fm-3m", "property": "cell", "units": {"volume": "Å³ per atom", "a": "Å"}, "notes": ["The measured volume is a single paper's, mostly at room temperature, and other papers' can differ from it by 1 or 2%.", "A calculated cell leaves out zero-point and thermal expansion, unless its method names them.", "The starting structure is a measured one from the Crystallography Open Database, with 3 atoms in the primitive cell.", "A method without structure_from relaxed the crystal itself. Its time sums all of its runs on this crystal, with any search of magnetic orders. A method with structure_from starts from that ground state, whose runs its time leaves out, and so does one with relaxed_again_from, which then relaxes the crystal by its own method. Runs on elements and free atoms, which many crystals share, are mostly left out too. Machines differ, so like runs' times can differ severalfold. K-points are counted before symmetry."], "measured": [{"quantity": "volume", "value": 22.91, "conditions": "at an unlisted temperature", "source": "Wyckoff, Crystal Structures, volume 1, 1963; COD 9009001"}, {"quantity": "a", "value": 6.502, "conditions": "at an unlisted temperature", "source": "Wyckoff, Crystal Structures, volume 1, 1963; COD 9009001"}], "calculated": {"the local density approximation": [{"method": "LDA", "program": "our DFT code", "values": {"volume": 22.53, "a": 6.466}, "minus_measured": {"volume": -0.38, "a": -0.036}, "volume_above_measured_percent": -1.7, "vCPU_hours": 0.019, "longest_run": "Our DFT code, LDA relaxation (3 atoms, 15×15×15 k-mesh, 4 steps): 7 s on 4 vCPUs (AMD EPYC)"}], "GGAs": [{"method": "AM05", "program": "VASP 6.6.1", "values": {"volume": 23.31, "a": 6.54}, "minus_measured": {"volume": 0.4, "a": 0.038}, "volume_above_measured_percent": 1.8}, {"method": "BLYP", "program": "our DFT code", "values": {"volume": 27.86, "a": 6.94}, "minus_measured": {"volume": 4.95, "a": 0.438}, "volume_above_measured_percent": 21.6, "vCPU_hours": 0.034, "longest_run": "Our DFT code, BLYP relaxation (3 atoms, 14×14×14 k-mesh, 4 steps): 16 s on 4 vCPUs (Intel Xeon)"}, {"method": "PBE", "program": "our DFT code", "values": {"volume": 24.94, "a": 6.689}, "minus_measured": {"volume": 2.03, "a": 0.187}, "volume_above_measured_percent": 8.9, "vCPU_hours": 0.026, "longest_run": "Our DFT code, PBE relaxation (3 atoms, 14×14×14 k-mesh, 4 steps): 10 s on 4 vCPUs (AMD EPYC)"}, {"method": "PBEsol", "program": "our DFT code", "values": {"volume": 23.3, "a": 6.539}, "minus_measured": {"volume": 0.39, "a": 0.037}, "volume_above_measured_percent": 1.7, "vCPU_hours": 0.024, "longest_run": "Our DFT code, PBEsol relaxation (3 atoms, 15×15×15 k-mesh, 4 steps): 10 s on 4 vCPUs (AMD EPYC)"}, {"method": "revPBE", "program": "our DFT code", "values": {"volume": 25.67, "a": 6.753}, "minus_measured": {"volume": 2.76, "a": 0.251}, "volume_above_measured_percent": 12.1, "vCPU_hours": 0.026, "longest_run": "Our DFT code, revPBE relaxation (3 atoms, 14×14×14 k-mesh, 4 steps): 8 s on 4 vCPUs (AMD EPYC)"}, {"method": "RPBE", "program": "our DFT code", "values": {"volume": 25.97, "a": 6.78}, "minus_measured": {"volume": 3.06, "a": 0.278}, "volume_above_measured_percent": 13.4, "vCPU_hours": 0.026, "longest_run": "Our DFT code, RPBE relaxation (3 atoms, 14×14×14 k-mesh, 4 steps): 10 s on 4 vCPUs (AMD EPYC)"}, {"method": "PBEsol, at 300 K with vibrations, on the crystal relaxed again in that", "program": "Our DFT code; the learned potential PET-OMAD; the learned potential PET-MAD; the learned potential PET-OMat", "relaxed_again_from": "r²SCAN", "calculation": "quasi-harmonic phonons", "notes": ["Learned potentials only chose its wavevectors and screened its stability."], "values": {"volume": 23.68}, "details": {"volume": "and 23.30 without them"}, "minus_measured": {"volume": 0.77}, "vCPU_hours": 0.35, "longest_run": "Our DFT code, PBEsol single point (12 atoms, 112 k-points): 22 s on 4 vCPUs (AMD EPYC)"}], "GGAs with dispersion forces": [{"method": "BEEF-vdW", "program": "VASP 6.6.1", "values": {"volume": 26.28, "a": 6.806}, "minus_measured": {"volume": 3.37, "a": 0.304}, "volume_above_measured_percent": 14.7}, {"method": "optB86b-vdW", "program": "VASP 6.6.1", "values": {"volume": 24.18, "a": 6.62}, "minus_measured": {"volume": 1.27, "a": 0.118}, "volume_above_measured_percent": 5.5}, {"method": "optB88-vdW", "program": "VASP 6.6.1", "values": {"volume": 24.98, "a": 6.693}, "minus_measured": {"volume": 2.07, "a": 0.191}, "volume_above_measured_percent": 9.1}, {"method": "PBE+D3", "program": "our DFT code", "values": {"volume": 23.8, "a": 6.585}, "minus_measured": {"volume": 0.89, "a": 0.083}, "volume_above_measured_percent": 3.9, "vCPU_hours": 0.021, "longest_run": "Our DFT code, PBE+D3 relaxation (3 atoms, 14×14×14 k-mesh, 4 steps): 7 s on 4 vCPUs (AMD EPYC)"}, {"method": "rev-vdW-DF2", "program": "VASP 6.6.1", "values": {"volume": 24.38, "a": 6.639}, "minus_measured": {"volume": 1.47, "a": 0.137}, "volume_above_measured_percent": 6.4}, {"method": "revPBE+D3", "program": "our DFT code", "values": {"volume": 23.44, "a": 6.552}, "minus_measured": {"volume": 0.53, "a": 0.05}, "volume_above_measured_percent": 2.3, "vCPU_hours": 0.023, "longest_run": "Our DFT code, revPBE+D3 relaxation (3 atoms, 14×14×14 k-mesh, 4 steps): 7 s on 4 vCPUs (AMD EPYC)"}, {"method": "rVV10", "program": "VASP 6.6.1", "values": {"volume": 25.83, "a": 6.768}, "minus_measured": {"volume": 2.92, "a": 0.266}, "volume_above_measured_percent": 12.8}, {"method": "vdW-DF-cx", "program": "VASP 6.6.1", "values": {"volume": 23.57, "a": 6.564}, "minus_measured": {"volume": 0.66, "a": 0.062}, "volume_above_measured_percent": 2.9}, {"method": "vdW-DF2", "program": "VASP 6.6.1", "values": {"volume": 29.83, "a": 7.1}, "minus_measured": {"volume": 6.92, "a": 0.598}, "volume_above_measured_percent": 30.2}, {"method": "vdW-DF3-opt2", "program": "VASP 6.6.1", "values": {"volume": 24.24, "a": 6.626}, "minus_measured": {"volume": 1.33, "a": 0.124}, "volume_above_measured_percent": 5.8}], "meta-GGAs": [{"method": "LAK", "program": "VASP 6.6.1", "values": {"volume": 25.54, "a": 6.742}, "minus_measured": {"volume": 2.63, "a": 0.24}, "volume_above_measured_percent": 11.5}, {"method": "MS2", "program": "VASP 6.6.1", "values": {"volume": 23.26, "a": 6.535}, "minus_measured": {"volume": 0.35, "a": 0.033}, "volume_above_measured_percent": 1.5}, {"method": "revTPSS", "program": "VASP 6.6.1", "values": {"volume": 23.11, "a": 6.522}, "minus_measured": {"volume": 0.2, "a": 0.02}, "volume_above_measured_percent": 0.9}, {"method": "r²SCAN", "program": "our DFT code", "values": {"volume": 23.65, "a": 6.571}, "minus_measured": {"volume": 0.74, "a": 0.069}, "volume_above_measured_percent": 3.2, "vCPU_hours": 0.047, "longest_run": "Our DFT code, r²SCAN relaxation (3 atoms, 14×14×14 k-mesh, 4 steps): 11 s on 4 vCPUs (AMD EPYC)"}, {"method": "r²SCAN", "program": "VASP 6.6.1", "values": {"volume": 23.65, "a": 6.571}, "minus_measured": {"volume": 0.74, "a": 0.069}, "volume_above_measured_percent": 3.2}, {"method": "r²SCAN+D3", "program": "our DFT code", "values": {"volume": 23.17, "a": 6.527}, "minus_measured": {"volume": 0.26, "a": 0.025}, "volume_above_measured_percent": 1.1, "vCPU_hours": 0.044, "longest_run": "Our DFT code, r²SCAN+D3 relaxation (3 atoms, 15×15×15 k-mesh, 6 steps): 17 s on 4 vCPUs (AMD EPYC)"}, {"method": "r²SCAN+D4", "program": "our DFT code", "values": {"volume": 23.34, "a": 6.543}, "minus_measured": {"volume": 0.43, "a": 0.041}, "volume_above_measured_percent": 1.9, "vCPU_hours": 0.037, "longest_run": "Our DFT code, r²SCAN+D4 relaxation (3 atoms, 14×14×14 k-mesh, 4 steps): 14 s on 4 vCPUs (AMD EPYC)"}, {"method": "r²SCAN+rVV10", "program": "our DFT code", "values": {"volume": 23.16, "a": 6.526}, "minus_measured": {"volume": 0.25, "a": 0.024}, "volume_above_measured_percent": 1.1, "vCPU_hours": 0.052, "longest_run": "Our DFT code, r²SCAN+rVV10 relaxation (3 atoms, 15×15×15 k-mesh, 5 steps): 18 s on 4 vCPUs (AMD EPYC)"}, {"method": "SCAN", "program": "VASP 6.6.1", "values": {"volume": 22.75, "a": 6.487}, "minus_measured": {"volume": -0.16, "a": -0.015}, "volume_above_measured_percent": -0.7}, {"method": "r²SCAN, at 300 K with vibrations", "program": "Our DFT code; the learned potential PET-OMAD; the learned potential PET-MAD; the learned potential PET-OMat", "structure_from": "r²SCAN", "calculation": "quasi-harmonic phonons", "notes": ["Learned potentials only chose its wavevectors and screened its stability."], "values": {"volume": 24.05}, "details": {"volume": "and 23.65 without them"}, "minus_measured": {"volume": 1.14}, "vCPU_hours": 0.85, "longest_run": "Our DFT code, r²SCAN single point (12 atoms, 96 k-points): 25 s on 16 vCPUs (AMD EPYC)"}], "hybrid functionals": [{"method": "B3LYP", "program": "our DFT code", "values": {"volume": 26.21, "a": 6.8}, "minus_measured": {"volume": 3.3, "a": 0.298}, "volume_above_measured_percent": 14.4, "vCPU_hours": 0.84, "longest_run": "Our DFT code, B3LYP relaxation (3 atoms, 7×7×7 k-mesh, 5 steps): 3.0 min on 16 vCPUs (AMD EPYC)"}, {"method": "HSE06", "program": "our DFT code", "values": {"volume": 23.78, "a": 6.584}, "minus_measured": {"volume": 0.87, "a": 0.082}, "volume_above_measured_percent": 3.8, "vCPU_hours": 0.36, "longest_run": "Our DFT code, HSE06 relaxation (3 atoms, 7×7×7 k-mesh, 4 steps): 71 s on 16 vCPUs (Intel Xeon)"}, {"method": "HSE06+D3", "program": "our DFT code", "values": {"volume": 22.39, "a": 6.453}, "minus_measured": {"volume": -0.52, "a": -0.049}, "volume_above_measured_percent": -2.3, "vCPU_hours": 0.36, "longest_run": "Our DFT code, HSE06+D3 relaxation (3 atoms, 7×7×7 k-mesh, 5 steps): 68 s on 16 vCPUs (Intel Xeon)"}, {"method": "HSEsol", "program": "our DFT code", "values": {"volume": 22.87, "a": 6.499}, "minus_measured": {"volume": -0.04, "a": -0.003}, "volume_above_measured_percent": -0.1, "vCPU_hours": 0.23, "longest_run": "Our DFT code, HSEsol relaxation (3 atoms, 7×7×7 k-mesh, 4 steps): 41 s on 16 vCPUs (AMD EPYC)"}, {"method": "PBE0", "program": "our DFT code", "values": {"volume": 23.65, "a": 6.571}, "minus_measured": {"volume": 0.74, "a": 0.069}, "volume_above_measured_percent": 3.2, "vCPU_hours": 0.2, "longest_run": "Our DFT code, PBE0 relaxation (3 atoms, 7×7×7 k-mesh, 2 steps): 36 s on 16 vCPUs (AMD EPYC)"}, {"method": "r²SCAN0", "program": "our DFT code", "values": {"volume": 22.99, "a": 6.51}, "minus_measured": {"volume": 0.08, "a": 0.008}, "volume_above_measured_percent": 0.4, "vCPU_hours": 0.26, "longest_run": "Our DFT code, r²SCAN0 relaxation (3 atoms, 7×7×7 k-mesh, 5 steps): 49 s on 16 vCPUs (AMD EPYC)"}, {"method": "r²SCANh", "program": "our DFT code", "values": {"volume": 23.37, "a": 6.545}, "minus_measured": {"volume": 0.46, "a": 0.043}, "volume_above_measured_percent": 2.0, "vCPU_hours": 0.27, "longest_run": "Our DFT code, r²SCANh relaxation (3 atoms, 7×7×7 k-mesh, 4 steps): 50 s on 16 vCPUs (Intel Xeon)"}]}, "without_a_value": [{"methods": ["OFR2 in VASP"], "why": "Our set-up doesn't run it."}, {"methods": ["AFQMC on the volume, on r²SCAN in our DFT code"], "why": "Our set-up doesn't run it: As it's set up here, AFQMC walks closed shells at one k-point, so it takes only an insulator without moments, and this crystal isn't one."}]}